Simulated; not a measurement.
{"formula": "Mg", "space_group": "P6_3/mmc", "property": "heat capacity and entropy", "units": {"heat capacity": "J/(K·mol of atoms)", "standard entropy": "J/(K·mol of atoms)"}, "notes": ["A measured heat capacity is at constant pressure, and so tends to lie above one at constant volume. It also includes any share of the spins and of the conduction electrons.", "A measured entropy includes any share of the spins and of the conduction electrons, and what expansion adds, which a value at a fixed volume leaves out.", "The starting structure is a measured one from the Crystallography Open Database, with 2 atoms in the primitive cell.", "A method without structure_from relaxed the crystal itself. Its time sums all of its runs on this crystal, with any search of magnetic orders. A method with structure_from starts from that ground state, whose runs its time leaves out, and so does one with relaxed_again_from, which then relaxes the crystal by its own method. Runs on elements and free atoms, which many crystals share, are mostly left out too. Machines differ, so like runs' times can differ severalfold. K-points are counted before symmetry."], "measured": [{"quantity": "heat capacity", "value": 24.9, "conditions": "at 298 K", "source": "quoted by the CRC Handbook of Chemistry and Physics, 2000"}, {"quantity": "standard entropy", "value": 32.7, "conditions": "at 298 K", "source": "quoted by the CRC Handbook of Chemistry and Physics, 2000"}], "calculated": {"learned potentials": [{"method": "PET-MAD", "program": "the learned potential PET-MAD", "relaxed_again_from": "r²SCAN", "calculation": "harmonic phonons in a learned potential", "qualified_as": {"heat capacity": "harmonic, at constant volume, on a structure that the potential relaxed and DFT didn't, at 298 K", "standard entropy": "harmonic, on a structure that the potential relaxed and DFT didn't, at 298 K"}, "values": {"heat capacity": 23.4, "standard entropy": 31.2}, "minus_measured": {"heat capacity": -1.5, "standard entropy": -1.5}, "vCPU_hours": 0.024, "longest_run": "phonopy, phonon spectrum and thermal properties from given force constants (2 atoms): 2 s on 4 vCPUs (Intel Xeon)"}, {"method": "PET-MAD, quasi-harmonic to first order, at constant pressure, on a structure that the potential relaxed and DFT didn't, at 300 K", "program": "the learned potential PET-MAD", "relaxed_again_from": "r²SCAN", "calculation": "quasi-harmonic phonons in a learned potential", "values": {"heat capacity": 24.0}, "minus_measured": {"heat capacity": -0.9}, "vCPU_hours": 0.053, "longest_run": "The learned potential PET-MAD, relaxation, and quasi-harmonic phonons in supercells (2-atom unit cell): 35 s on 4 vCPUs (AMD EPYC)"}, {"method": "PET-OMAD", "program": "the learned potential PET-OMAD", "relaxed_again_from": "r²SCAN", "calculation": "harmonic phonons in a learned potential", "qualified_as": {"heat capacity": "harmonic, at constant volume, on a structure that the potential relaxed and DFT didn't, at 298 K", "standard entropy": "harmonic, on a structure that the potential relaxed and DFT didn't, at 298 K"}, "values": {"heat capacity": 23.5, "standard entropy": 31.5}, "minus_measured": {"heat capacity": -1.4, "standard entropy": -1.2}, "vCPU_hours": 0.017, "longest_run": "phonopy, phonon spectrum and thermal properties from given force constants (2 atoms): 1 s on 4 vCPUs (Intel Xeon)"}, {"method": "PET-OMAD, quasi-harmonic to first order, at constant pressure, on a structure that the potential relaxed and DFT didn't, at 300 K", "program": "the learned potential PET-OMAD", "relaxed_again_from": "r²SCAN", "calculation": "quasi-harmonic phonons in a learned potential", "values": {"heat capacity": 25.1}, "minus_measured": {"heat capacity": 0.2}, "vCPU_hours": 0.039, "longest_run": "The learned potential PET-OMAD, relaxation, and quasi-harmonic phonons in supercells (2-atom unit cell): 24 s on 4 vCPUs (AMD EPYC)"}, {"method": "PET-OMat", "program": "the learned potential PET-OMat", "relaxed_again_from": "r²SCAN", "calculation": "harmonic phonons in a learned potential", "qualified_as": {"heat capacity": "harmonic, at constant volume, on a structure that the potential relaxed and DFT didn't, at 298 K", "standard entropy": "harmonic, on a structure that the potential relaxed and DFT didn't, at 298 K"}, "values": {"heat capacity": 23.5, "standard entropy": 31.7}, "minus_measured": {"heat capacity": -1.4, "standard entropy": -1.0}, "vCPU_hours": 0.019, "longest_run": "phonopy, phonon spectrum and thermal properties from given force constants (2 atoms): 2 s on 4 vCPUs (Intel Xeon)"}, {"method": "PET-OMat, quasi-harmonic to first order, at constant pressure, on a structure that the potential relaxed and DFT didn't, at 300 K", "program": "the learned potential PET-OMat", "relaxed_again_from": "r²SCAN", "calculation": "quasi-harmonic phonons in a learned potential", "values": {"heat capacity": 24.7}, "minus_measured": {"heat capacity": -0.2}, "vCPU_hours": 0.04, "longest_run": "The learned potential PET-OMat, relaxation, and quasi-harmonic phonons in supercells (2-atom unit cell): 26 s on 4 vCPUs (AMD EPYC)"}], "GGAs": [{"method": "PBEsol", "program": "dft", "relaxed_again_from": "r²SCAN", "calculation": "harmonic phonons", "qualified_as": {"heat capacity": "harmonic, at constant volume, at 298 K, on the crystal relaxed again in that", "standard entropy": "harmonic, at 298 K, on the crystal relaxed again in that"}, "values": {"heat capacity": 23.5, "standard entropy": 31.5}, "minus_measured": {"heat capacity": -1.4, "standard entropy": -1.2}, "vCPU_hours": 0.62, "longest_run": "PBEsol single point (8 atoms, 2,016 k-points): 22 s on 16 vCPUs (AMD EPYC)"}, {"method": "PBEsol, quasi-harmonic to first order, at constant pressure, with the electrons' part, if any, at 300 K, on the crystal relaxed again in that", "program": "The DFT code; the learned potential PET-OMAD; the learned potential PET-MAD; the learned potential PET-OMat", "relaxed_again_from": "r²SCAN", "calculation": "quasi-harmonic phonons", "notes": ["Learned potentials only chose its wavevectors and screened its stability."], "values": {"heat capacity": 24.6}, "minus_measured": {"heat capacity": -0.3}, "vCPU_hours": 0.24, "longest_run": "PBEsol single point (8 atoms, 192 k-points, 551 eV cutoff): 10 s on 4 vCPUs (AMD EPYC)"}], "meta-GGAs": [{"method": "r²SCAN", "program": "dft", "structure_from": "r²SCAN", "calculation": "harmonic phonons", "qualified_as": {"heat capacity": "harmonic, at constant volume, at 298 K", "standard entropy": "harmonic, at 298 K"}, "values": {"heat capacity": 23.3, "standard entropy": 30.2}, "minus_measured": {"heat capacity": -1.6, "standard entropy": -2.5}, "vCPU_hours": 1.2, "longest_run": "r²SCAN single point (8 atoms, 1,512 k-points): 45 s on 16 vCPUs (Intel Xeon)"}, {"method": "r²SCAN, quasi-harmonic to first order, at constant pressure, with the electrons' part, if any, at 300 K", "program": "The DFT code; the learned potential PET-OMAD; the learned potential PET-MAD; the learned potential PET-OMat", "structure_from": "r²SCAN", "calculation": "quasi-harmonic phonons", "notes": ["Learned potentials only chose its wavevectors and screened its stability."], "values": {"heat capacity": 24.3}, "minus_measured": {"heat capacity": -0.6}, "vCPU_hours": 0.36, "longest_run": "r²SCAN single point (8 atoms, 180 k-points, 550 eV cutoff): 20 s on 4 vCPUs (AMD EPYC)"}]}}